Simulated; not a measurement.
{"formula": "AlN", "space_group": "P6_3mc", "property": "formation and cohesive energy", "units": {"formation energy": "eV per atom", "cohesive energy": "eV per atom"}, "notes": ["A measured enthalpy of formation is usually for about 298 K, and from the elements in their standard states. It includes zero-point motion and the heat that the compound and its elements take up from 0 K, which a calculated formation energy leaves out.", "A measured cohesive energy includes spin–orbit coupling, which usually lowers it, and which matters only with heavier elements. Zero-point motion, which a calculated one leaves out, lowers it too, unless that has been taken out.", "The measured volume is a single paper's, mostly at room temperature, and other papers' can differ from it by 1 or 2%.", "The starting structure is a measured one from the Crystallography Open Database, with 4 atoms in the primitive cell.", "A method without structure_from relaxed the crystal itself. Its time sums all of its runs on this crystal, with any search of magnetic orders. A method with structure_from starts from that ground state, whose runs its time leaves out, and so does one with relaxed_again_from, which then relaxes the crystal by its own method. Runs on elements and free atoms, which many crystals share, are mostly left out too. Machines differ, so like runs' times can differ severalfold. K-points are counted before symmetry."], "measured": [{"quantity": "enthalpy of formation", "value": -1.65, "conditions": "at 298 K, taken here to be of the form with space group P6_3mc", "source": "quoted by Friedrich and Curtarolo, arXiv:2310.18187, 2023"}, {"quantity": "cohesive energy", "value": 5.85, "conditions": "with the zero-point energy taken out", "source": "quoted by Goldzak et al., arXiv:2208.04865, 2022"}], "calculated": {"the local density approximation": [{"method": "LDA", "program": "our DFT code", "notes": ["Its PAW files were made for PBE, and in tests two programs' LDA formation energies typically differed by 0.01 eV per atom, and by 0.02 in oxides."], "values": {"formation energy": -1.702}, "minus_measured": {"formation energy": -0.052}, "volume_above_measured_percent": -2.1, "vCPU_hours": 0.022, "longest_run": "Our DFT code, LDA relaxation (4 atoms, 320 k-points, 6 steps): 10 s on 4 vCPUs (Intel Xeon)"}], "GGAs": [{"method": "AM05", "program": "VASP 6.6.1", "notes": ["H₂ and N₂ may have been run in smaller boxes in this functional, which moves their energies by about 4 and 3 meV per atom."], "values": {"formation energy": -1.356}, "minus_measured": {"formation energy": 0.294}, "volume_above_measured_percent": 0.3}, {"method": "BLYP", "program": "our DFT code", "values": {"formation energy": -1.543}, "minus_measured": {"formation energy": 0.107}, "volume_above_measured_percent": 3.6, "vCPU_hours": 0.014, "longest_run": "Our DFT code, BLYP relaxation (4 atoms, 320 k-points, 7 steps): 4 s on 4 vCPUs (Intel Xeon)"}, {"method": "PBE", "program": "VASP 6.6.1", "values": {"formation energy": -1.379}, "minus_measured": {"formation energy": 0.271}, "volume_above_measured_percent": 2.0}, {"method": "PBE", "program": "our DFT code", "values": {"formation energy": -1.369}, "minus_measured": {"formation energy": 0.281}, "volume_above_measured_percent": 2.1, "vCPU_hours": 0.016, "longest_run": "Our DFT code, PBE single point with band energies (4 atoms, 320 k-points, bands at 125 k-points): 5 s on 4 vCPUs (Intel Xeon)"}, {"method": "PBEsol", "program": "our DFT code", "values": {"formation energy": -1.469}, "minus_measured": {"formation energy": 0.181}, "volume_above_measured_percent": 0.3, "vCPU_hours": 0.016, "longest_run": "Our DFT code, PBEsol single point (4 atoms, 320 k-points, spin-polarised): 5 s on 4 vCPUs (Intel Xeon)"}, {"method": "PBEsol", "program": "VASP 6.6.1", "values": {"formation energy": -1.486}, "minus_measured": {"formation energy": 0.164}, "volume_above_measured_percent": 0.3}, {"method": "revPBE", "program": "our DFT code", "values": {"formation energy": -1.235}, "minus_measured": {"formation energy": 0.415}, "volume_above_measured_percent": 3.5, "vCPU_hours": 0.019, "longest_run": "Our DFT code, revPBE relaxation (4 atoms, 320 k-points, 6 steps): 10 s on 4 vCPUs (Intel Xeon)"}, {"method": "RPBE", "program": "our DFT code", "values": {"formation energy": -1.216}, "minus_measured": {"formation energy": 0.434}, "volume_above_measured_percent": 3.9, "vCPU_hours": 0.019, "longest_run": "Our DFT code, RPBE relaxation (4 atoms, 320 k-points, 5 steps): 9 s on 4 vCPUs (Intel Xeon)"}], "GGAs with dispersion forces": [{"method": "BEEF-vdW", "program": "VASP 6.6.1", "values": {"formation energy": -1.379}, "minus_measured": {"formation energy": 0.271}, "volume_above_measured_percent": 2.1}, {"method": "optB86b-vdW", "program": "VASP 6.6.1", "values": {"formation energy": -1.578}, "minus_measured": {"formation energy": 0.072}, "volume_above_measured_percent": 1.2}, {"method": "optB88-vdW", "program": "VASP 6.6.1", "values": {"formation energy": -1.666}, "minus_measured": {"formation energy": -0.016}, "volume_above_measured_percent": 1.5}, {"method": "PBE+D3", "program": "our DFT code", "values": {"formation energy": -1.461}, "minus_measured": {"formation energy": 0.189}, "volume_above_measured_percent": -0.1, "vCPU_hours": 0.023, "longest_run": "Our DFT code, PBE+D3 relaxation (4 atoms, 320 k-points, 4 steps): 6 s on 4 vCPUs (Intel Xeon)"}, {"method": "rev-vdW-DF2", "program": "VASP 6.6.1", "values": {"formation energy": -1.568}, "minus_measured": {"formation energy": 0.082}, "volume_above_measured_percent": 1.2}, {"method": "revPBE+D3", "program": "our DFT code", "values": {"formation energy": -1.416}, "minus_measured": {"formation energy": 0.234}, "volume_above_measured_percent": -0.9, "vCPU_hours": 0.011, "longest_run": "Our DFT code, revPBE+D3 single point with band energies (4 atoms, 320 k-points, bands at 129 k-points): 3 s on 4 vCPUs (Intel Xeon)"}, {"method": "rVV10", "program": "VASP 6.6.1", "values": {"formation energy": -1.506}, "minus_measured": {"formation energy": 0.144}, "volume_above_measured_percent": 3.0}, {"method": "vdW-DF-cx", "program": "VASP 6.6.1", "values": {"formation energy": -1.543}, "minus_measured": {"formation energy": 0.107}, "volume_above_measured_percent": 1.0}, {"method": "vdW-DF2", "program": "VASP 6.6.1", "values": {"formation energy": -1.623}, "minus_measured": {"formation energy": 0.027}, "volume_above_measured_percent": 4.8}, {"method": "vdW-DF3-opt2", "program": "VASP 6.6.1", "values": {"formation energy": -1.595}, "minus_measured": {"formation energy": 0.055}, "volume_above_measured_percent": 0.9}], "meta-GGAs": [{"method": "LAK", "program": "VASP 6.6.1", "values": {"formation energy": -1.555}, "minus_measured": {"formation energy": 0.095}, "volume_above_measured_percent": 0.4}, {"method": "MS2", "program": "VASP 6.6.1", "values": {"formation energy": -1.523}, "minus_measured": {"formation energy": 0.127}, "volume_above_measured_percent": -0.6}, {"method": "OFR2", "program": "VASP 6.6.1", "notes": ["In our tests this functional took one or more elements, which it isn't run on, to energies that seem too low by over 0.1 eV per atom. A compound could do the same."], "values": {"formation energy": -1.496}, "minus_measured": {"formation energy": 0.154}, "volume_above_measured_percent": 0.4}, {"method": "revTPSS", "program": "VASP 6.6.1", "notes": ["In our tests this functional took one or more elements, which it isn't run on, to energies that seem too low by over 0.1 eV per atom. A compound could do the same."], "values": {"formation energy": -1.438}, "minus_measured": {"formation energy": 0.212}, "volume_above_measured_percent": 0.7}, {"method": "r²SCAN", "program": "our DFT code", "values": {"formation energy": -1.631, "cohesive energy": 5.82}, "minus_measured": {"formation energy": 0.019, "cohesive energy": -0.03}, "volume_above_measured_percent": -0.3, "vCPU_hours": 0.048, "longest_run": "Our DFT code, r²SCAN relaxation (4 atoms, 320 k-points, 4 steps): 13 s on 4 vCPUs (Intel Xeon)"}, {"method": "r²SCAN", "program": "VASP 6.6.1", "values": {"formation energy": -1.641, "cohesive energy": 5.83}, "minus_measured": {"formation energy": 0.009, "cohesive energy": -0.02}, "volume_above_measured_percent": -0.5}, {"method": "r²SCAN", "program": "ABINIT 10.8.3", "notes": ["With this program's PAW files, the formation energies of some oxides, nitrides and fluorides lay 0.04 to 0.07 eV per atom from another program's in tests."], "values": {"formation energy": -1.616}, "minus_measured": {"formation energy": 0.034}, "volume_above_measured_percent": -0.3}, {"method": "r²SCAN+D3", "program": "our DFT code", "values": {"formation energy": -1.675}, "minus_measured": {"formation energy": -0.025}, "volume_above_measured_percent": -1.2, "vCPU_hours": 0.02, "longest_run": "Our DFT code, r²SCAN+D3 single point (4 atoms, 1,152 k-points): 6 s on 4 vCPUs (Intel Xeon)"}, {"method": "r²SCAN+D4", "program": "our DFT code", "values": {"formation energy": -1.685}, "minus_measured": {"formation energy": -0.035}, "volume_above_measured_percent": -1.1, "vCPU_hours": 0.023, "longest_run": "Our DFT code, r²SCAN+D4 single point with band energies (4 atoms, 320 k-points, bands at 3 k-points): 6 s on 4 vCPUs (Intel Xeon)"}, {"method": "r²SCAN+rVV10", "program": "our DFT code", "values": {"formation energy": -1.678, "cohesive energy": 5.95}, "minus_measured": {"formation energy": -0.028, "cohesive energy": 0.1}, "volume_above_measured_percent": -0.6, "vCPU_hours": 0.03, "longest_run": "Our DFT code, r²SCAN+rVV10 relaxation (4 atoms, 320 k-points, 4 steps): 9 s on 4 vCPUs (Intel Xeon)"}, {"method": "r²SCAN-L", "program": "VASP 6.6.1", "notes": ["In our tests this functional took one or more elements, which it isn't run on, to energies that seem too low by over 0.1 eV per atom. A compound could do the same."], "values": {"formation energy": -1.552}, "minus_measured": {"formation energy": 0.098}, "volume_above_measured_percent": -0.5}, {"method": "SCAN", "program": "VASP 6.6.1", "values": {"formation energy": -1.668}, "minus_measured": {"formation energy": -0.018}, "volume_above_measured_percent": -0.8}], "hybrid functionals": [{"method": "B3LYP", "program": "our DFT code", "values": {"formation energy": -1.688}, "minus_measured": {"formation energy": -0.038}, "volume_above_measured_percent": 0.8, "vCPU_hours": 0.1, "longest_run": "Our DFT code, r²SCAN relaxation (4 atoms, 320 k-points, 4 steps): 13 s on 4 vCPUs (Intel Xeon)"}, {"method": "HSE06", "program": "our DFT code", "values": {"formation energy": -1.511}, "minus_measured": {"formation energy": 0.139}, "volume_above_measured_percent": -0.6, "vCPU_hours": 0.092, "longest_run": "Our DFT code, r²SCAN relaxation (4 atoms, 320 k-points, 4 steps): 13 s on 4 vCPUs (Intel Xeon)"}, {"method": "HSE06", "program": "VASP 6.6.1", "values": {"formation energy": -1.514}, "minus_measured": {"formation energy": 0.136}, "volume_above_measured_percent": -0.7}, {"method": "HSE06+D3", "program": "our DFT code", "values": {"formation energy": -1.595}, "minus_measured": {"formation energy": 0.055}, "volume_above_measured_percent": -2.8, "vCPU_hours": 0.11, "longest_run": "Our DFT code, HSE06+D3 relaxation (4 atoms, 100 k-points, 6 steps): 11 s on 16 vCPUs (Intel Xeon)"}, {"method": "HSEsol", "program": "our DFT code", "values": {"formation energy": -1.598}, "minus_measured": {"formation energy": 0.052}, "volume_above_measured_percent": -1.8, "vCPU_hours": 0.24, "longest_run": "Our DFT code, HSEsol relaxation (4 atoms, 100 k-points, 4 steps): 40 s on 16 vCPUs (Intel Xeon)"}, {"method": "PBE0", "program": "our DFT code", "values": {"formation energy": -1.524}, "minus_measured": {"formation energy": 0.126}, "volume_above_measured_percent": -0.6, "vCPU_hours": 0.13, "longest_run": "Our DFT code, r²SCAN relaxation (4 atoms, 320 k-points, 4 steps): 13 s on 4 vCPUs (Intel Xeon)"}, {"method": "r²SCAN0", "program": "our DFT code", "values": {"formation energy": -1.694}, "minus_measured": {"formation energy": -0.044}, "volume_above_measured_percent": -1.8, "vCPU_hours": 0.11, "longest_run": "Our DFT code, r²SCAN relaxation (4 atoms, 320 k-points, 4 steps): 13 s on 4 vCPUs (Intel Xeon)"}, {"method": "r²SCANh", "program": "our DFT code", "values": {"formation energy": -1.657}, "minus_measured": {"formation energy": -0.007}, "volume_above_measured_percent": -0.9, "vCPU_hours": 0.094, "longest_run": "Our DFT code, r²SCAN relaxation (4 atoms, 320 k-points, 4 steps): 13 s on 4 vCPUs (Intel Xeon)"}]}}